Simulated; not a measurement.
{"formula": "CuInS2", "space_group": "I-42d", "property": "stiffness", "units": {"bulk modulus": "GPa"}, "notes": ["Crystals usually soften as they warm, so a modulus that is measured at room temperature tends to lie below the true one at 0 K.", "The starting structure is a measured one from the Crystallography Open Database, with 8 atoms in the primitive cell.", "A method without structure_from relaxed the crystal itself. Its time sums all of its runs on this crystal, with any search of magnetic orders. A method with structure_from starts from that ground state, whose runs its time leaves out, and so does one with relaxed_again_from, which then relaxes the crystal by its own method. Runs on elements and free atoms, which many crystals share, are mostly left out too. Machines differ, so like runs' times can differ severalfold. K-points are counted before symmetry."], "measured": [{"quantity": "bulk modulus", "value": 75, "conditions": "at room temperature", "source": "quoted by Elalfy et al., Materials, 2019"}], "calculated": {"hybrid functionals": [{"method": "B3LYP", "program": "dft", "structure_from": "B3LYP", "calculation": "small strains in a hybrid", "notes": ["The DFT code strained the relaxed crystal in B3LYP. Its stresses are corrected for a coarse k-mesh by runs of r²SCAN."], "values": {"bulk modulus": 58.7}, "minus_measured": {"bulk modulus": -16.3}, "vCPU_hours": 7.0, "longest_run": "B3LYP relaxation in a fixed cell for the elastic constants (8 atoms, 75 k-points, 4 steps): 4.8 min on 16 vCPUs (Intel Xeon)"}, {"method": "HSE06", "program": "dft", "structure_from": "HSE06", "calculation": "small strains in HSE06", "notes": ["The DFT code strained the relaxed crystal in HSE06. Its stresses are corrected for a coarse k-mesh by runs of r²SCAN."], "values": {"bulk modulus": 67.4}, "minus_measured": {"bulk modulus": -7.6}, "vCPU_hours": 6.1, "longest_run": "r²SCAN relaxation in a fixed cell for the elastic constants (8 atoms, 12×12×12 k-mesh, 5 steps): 3.5 min on 16 vCPUs (Intel Xeon)"}, {"method": "HSE06+D3", "program": "dft", "structure_from": "HSE06+D3", "calculation": "small strains in HSE06", "notes": ["The DFT code strained the relaxed crystal in HSE06+D3. Its stresses are corrected for a coarse k-mesh by runs of r²SCAN+rVV10."], "values": {"bulk modulus": 77.5}, "minus_measured": {"bulk modulus": 2.5}, "vCPU_hours": 5.6, "longest_run": "HSE06+D3 relaxation in a fixed cell for the elastic constants (8 atoms, 75 k-points, 4 steps): 5.8 min on 16 vCPUs (AMD EPYC)"}, {"method": "HSEsol", "program": "dft", "structure_from": "HSEsol", "calculation": "small strains in a hybrid", "notes": ["The DFT code strained the relaxed crystal in HSEsol. Its stresses are corrected for a coarse k-mesh by runs of r²SCAN."], "values": {"bulk modulus": 76.5}, "minus_measured": {"bulk modulus": 1.5}, "vCPU_hours": 5.3, "longest_run": "HSEsol relaxation in a fixed cell for the elastic constants (8 atoms, 75 k-points, 5 steps): 6.2 min on 16 vCPUs (AMD EPYC)"}, {"method": "PBE0", "program": "dft", "structure_from": "PBE0", "calculation": "small strains in a hybrid", "notes": ["The DFT code strained the relaxed crystal in PBE0. Its stresses are corrected for a coarse k-mesh by runs of r²SCAN."], "values": {"bulk modulus": 68.5}, "minus_measured": {"bulk modulus": -6.5}, "vCPU_hours": 6.9, "longest_run": "PBE0 relaxation in a fixed cell for the elastic constants (8 atoms, 75 k-points, 4 steps): 6.1 min on 16 vCPUs (Intel Xeon)"}, {"method": "r²SCAN0", "program": "dft", "structure_from": "r²SCAN0", "calculation": "small strains in a hybrid", "notes": ["The DFT code strained the relaxed crystal in r²SCAN0. Its stresses are corrected for a coarse k-mesh by runs of r²SCAN."], "values": {"bulk modulus": 73.1}, "minus_measured": {"bulk modulus": -1.9}, "vCPU_hours": 6.5, "longest_run": "r²SCAN0 relaxation in a fixed cell for the elastic constants (8 atoms, 75 k-points, 4 steps): 4.7 min on 16 vCPUs (AMD EPYC)"}, {"method": "r²SCANh", "program": "dft", "structure_from": "r²SCANh", "calculation": "small strains in a hybrid", "notes": ["The DFT code strained the relaxed crystal in r²SCANh. Its stresses are corrected for a coarse k-mesh by runs of r²SCAN."], "values": {"bulk modulus": 73.8}, "minus_measured": {"bulk modulus": -1.2}, "vCPU_hours": 6.6, "longest_run": "r²SCANh relaxation in a fixed cell for the elastic constants (8 atoms, 75 k-points, 2 steps): 5.0 min on 16 vCPUs (Intel Xeon)"}]}}